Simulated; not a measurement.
{"formula": "C", "space_group": "Fd-3m", "property": "permittivity and refractive index", "units": {}, "notes": ["A static permittivity can change greatly with temperature where a phonon is soft.", "An index that is measured with visible or near-infrared light lies above its long-wavelength limit, and the more so the nearer the light is to the gap.", "The starting structure is a measured one from the Crystallography Open Database, with 2 atoms in the primitive cell.", "A method without structure_from relaxed the crystal itself. Its time sums all of its runs on this crystal, with any search of magnetic orders. A method with structure_from starts from that ground state, whose runs its time leaves out, and so does one with relaxed_again_from, which then relaxes the crystal by its own method. Runs on elements and free atoms, which many crystals share, are mostly left out too. Machines differ, so like runs' times can differ severalfold. K-points are counted before symmetry."], "measured": [{"quantity": "static permittivity", "value": 5.7, "conditions": "roughly", "source": "quoted by Cardona, arXiv:cond-mat/0109450, 2001"}, {"quantity": "electronic permittivity", "value": 5.7, "conditions": "at 300 K", "source": "quoted by Skelton et al., arXiv:2005.00277, 2020"}, {"quantity": "refractive index", "value": 2.418, "conditions": "for visible light", "source": "quoted by Fleischer et al., U.S. Geological Survey Bulletin 1627, 1984"}], "calculated": {"the local density approximation": [{"method": "LDA", "program": "our DFT code", "structure_from": "LDA", "calculation": "the dielectric response", "qualified_as": {"refractive index": "of the electrons alone, at long wavelengths; not at the measured wavelength"}, "values": {"static permittivity": 5.77, "electronic permittivity": 5.77, "refractive index": 2.4}, "minus_measured": {"static permittivity": 0.07, "electronic permittivity": 0.07}, "vCPU_hours": 0.0033, "longest_run": "Our DFT code, LDA DFPT Γ-point phonons, permittivity and Born charges with their ground state (2 atoms, 9×9×9 k-mesh, 10×10×10 k-mesh for the field's response in a reduced basis): 3 s on 4 vCPUs (Intel Xeon)"}], "GGAs": [{"method": "BLYP", "program": "our DFT code", "structure_from": "BLYP", "calculation": "the dielectric response", "qualified_as": {"refractive index": "of the electrons alone, at long wavelengths; not at the measured wavelength"}, "values": {"static permittivity": 5.77, "electronic permittivity": 5.77, "refractive index": 2.4}, "minus_measured": {"static permittivity": 0.07, "electronic permittivity": 0.07}, "vCPU_hours": 0.0033, "longest_run": "Our DFT code, BLYP DFPT Γ-point phonons, permittivity and Born charges with their ground state (2 atoms, 9×9×9 k-mesh, 10×10×10 k-mesh for the field's response in a reduced basis): 3 s on 4 vCPUs (Intel Xeon)"}, {"method": "PBE", "program": "our DFT code", "structure_from": "PBE", "calculation": "the dielectric response", "qualified_as": {"refractive index": "of the electrons alone, at long wavelengths; not at the measured wavelength"}, "values": {"static permittivity": 5.85, "electronic permittivity": 5.85, "refractive index": 2.42}, "minus_measured": {"static permittivity": 0.15, "electronic permittivity": 0.15}, "vCPU_hours": 0.0044, "longest_run": "Our DFT code, PBE DFPT Γ-point phonons, permittivity and Born charges with their ground state (2 atoms, 9×9×9 k-mesh, 10×10×10 k-mesh for the field's response in a reduced basis): 4 s on 4 vCPUs (Intel Xeon)"}, {"method": "PBEsol", "program": "our DFT code", "structure_from": "PBEsol", "calculation": "the dielectric response", "qualified_as": {"refractive index": "of the electrons alone, at long wavelengths; not at the measured wavelength"}, "caution": "Some of these results are doubtful; see the notes after them.", "values": {"static permittivity": 5.87, "electronic permittivity": 5.87, "refractive index": 2.42}, "minus_measured": {"static permittivity": 0.17, "electronic permittivity": 0.17}, "vCPU_hours": 0.0033, "longest_run": "Our DFT code, PBEsol DFPT Γ-point phonons, permittivity and Born charges with their ground state (2 atoms, 9×9×9 k-mesh, 10×10×10 k-mesh for the field's response in a reduced basis): 3 s on 4 vCPUs (Intel Xeon)", "notes_on_the_results": {"notes": ["The k-mesh may be coarse for the vibrations. It wasn't refined further, since a small error in their forces would change the static permittivity by under 4%."]}}, {"method": "PBEsol", "program": "our DFT code", "structure_from": "r²SCAN", "calculation": "the electrons' response", "qualified_as": {"electronic permittivity": "on the structure from r²SCAN", "refractive index": "on the structure from r²SCAN, of the electrons alone, at long wavelengths; not at the measured wavelength"}, "values": {"electronic permittivity": 5.88, "refractive index": 2.42}, "minus_measured": {"electronic permittivity": 0.18}, "vCPU_hours": 0.0089, "longest_run": "Our DFT code, PBEsol DFPT permittivity and Born charges with their ground state (2 atoms, 9×9×9 k-mesh, 10×10×10 k-mesh for the field's response in a reduced basis): 8 s on 4 vCPUs (Intel Xeon)"}, {"method": "revPBE", "program": "our DFT code", "structure_from": "revPBE", "calculation": "the dielectric response", "qualified_as": {"refractive index": "of the electrons alone, at long wavelengths; not at the measured wavelength"}, "values": {"static permittivity": 5.89, "electronic permittivity": 5.89, "refractive index": 2.43}, "minus_measured": {"static permittivity": 0.19, "electronic permittivity": 0.19}, "vCPU_hours": 0.0033, "longest_run": "Our DFT code, revPBE DFPT Γ-point phonons, permittivity and Born charges with their ground state (2 atoms, 9×9×9 k-mesh, 10×10×10 k-mesh for the field's response in a reduced basis): 3 s on 4 vCPUs (Intel Xeon)"}, {"method": "RPBE", "program": "our DFT code", "structure_from": "RPBE", "calculation": "the dielectric response", "qualified_as": {"refractive index": "of the electrons alone, at long wavelengths; not at the measured wavelength"}, "values": {"static permittivity": 5.9, "electronic permittivity": 5.9, "refractive index": 2.43}, "minus_measured": {"static permittivity": 0.2, "electronic permittivity": 0.2}, "vCPU_hours": 0.0033, "longest_run": "Our DFT code, RPBE DFPT Γ-point phonons, permittivity and Born charges with their ground state (2 atoms, 9×9×9 k-mesh, 10×10×10 k-mesh for the field's response in a reduced basis): 3 s on 4 vCPUs (Intel Xeon)"}], "GGAs with dispersion forces": [{"method": "PBE+D3", "program": "our DFT code", "structure_from": "PBE+D3", "calculation": "the dielectric response", "qualified_as": {"refractive index": "of the electrons alone, at long wavelengths; not at the measured wavelength"}, "values": {"static permittivity": 5.83, "electronic permittivity": 5.83, "refractive index": 2.41}, "minus_measured": {"static permittivity": 0.13, "electronic permittivity": 0.13}, "vCPU_hours": 0.012, "longest_run": "Our DFT code, PBE+D3 DFPT Γ-point phonons, permittivity and Born charges with their ground state (2 atoms, 9×9×9 k-mesh, 10×10×10 k-mesh for the field's response in a reduced basis): 11 s on 4 vCPUs (Intel Xeon)"}, {"method": "revPBE+D3", "program": "our DFT code", "structure_from": "revPBE+D3", "calculation": "the dielectric response", "qualified_as": {"refractive index": "of the electrons alone, at long wavelengths; not at the measured wavelength"}, "values": {"static permittivity": 5.85, "electronic permittivity": 5.85, "refractive index": 2.42}, "minus_measured": {"static permittivity": 0.15, "electronic permittivity": 0.15}, "vCPU_hours": 0.0033, "longest_run": "Our DFT code, revPBE+D3 DFPT Γ-point phonons, permittivity and Born charges with their ground state (2 atoms, 9×9×9 k-mesh, 10×10×10 k-mesh for the field's response in a reduced basis): 3 s on 4 vCPUs (Intel Xeon)"}], "meta-GGAs": [{"method": "r²SCAN", "program": "our DFT code", "structure_from": "r²SCAN", "calculation": "the dielectric response", "qualified_as": {"refractive index": "of the electrons alone, at long wavelengths; not at the measured wavelength"}, "caution": "Some of these results are doubtful; see the notes after them.", "values": {"static permittivity": 5.78, "electronic permittivity": 5.78, "refractive index": 2.4}, "minus_measured": {"static permittivity": 0.08, "electronic permittivity": 0.08}, "vCPU_hours": 0.0067, "longest_run": "Our DFT code, r²SCAN DFPT Γ-point phonons, permittivity and Born charges with their ground state (2 atoms, 9×9×9 k-mesh, 10×10×10 k-mesh for the field's response in a reduced basis): 6 s on 4 vCPUs (Intel Xeon)", "notes_on_the_results": {"notes": ["The k-mesh may be coarse for the vibrations. It wasn't refined further, since a small error in their forces would change the static permittivity by under 4%."]}}, {"method": "r²SCAN", "program": "VASP 6.6.1", "structure_from": "r²SCAN", "calculation": "the dielectric response", "qualified_as": {"refractive index": "of the electrons alone, at long wavelengths; not at the measured wavelength"}, "notes": ["VASP calculated the response to a field from finite fields, and the vibrations at Γ from displacements in r²SCAN, for the crystal as our DFT code relaxed it."], "values": {"static permittivity": 5.76, "electronic permittivity": 5.76, "refractive index": 2.4}, "minus_measured": {"static permittivity": 0.06, "electronic permittivity": 0.06}}, {"method": "r²SCAN", "program": "our DFT code", "structure_from": "r²SCAN+rVV10", "calculation": "the dielectric response", "qualified_as": {"refractive index": "of the electrons alone, at long wavelengths; not at the measured wavelength"}, "values": {"electronic permittivity": 5.78, "refractive index": 2.4}, "minus_measured": {"electronic permittivity": 0.08}, "vCPU_hours": 0.0078, "longest_run": "Our DFT code, r²SCAN DFPT permittivity and Born charges with their ground state (2 atoms, 9×9×9 k-mesh, 10×10×10 k-mesh for the field's response in a reduced basis): 4 s on 4 vCPUs (Intel Xeon)", "time_is_shared_with": ["r²SCAN+rVV10"]}, {"method": "r²SCAN", "program": "our DFT code", "structure_from": "r²SCAN+D4", "calculation": "the dielectric response", "qualified_as": {"refractive index": "of the electrons alone, at long wavelengths; not at the measured wavelength"}, "values": {"electronic permittivity": 5.77, "refractive index": 2.4}, "minus_measured": {"electronic permittivity": 0.07}, "vCPU_hours": 0.0067, "longest_run": "Our DFT code, r²SCAN DFPT permittivity and Born charges with their ground state (2 atoms, 9×9×9 k-mesh, 10×10×10 k-mesh for the field's response in a reduced basis): 4 s on 4 vCPUs (Intel Xeon)", "time_is_shared_with": ["r²SCAN+D4"]}, {"method": "r²SCAN with independent particles and r²SCAN's gap", "program": "our DFT code", "structure_from": "r²SCAN", "calculation": "an absorption spectrum", "values": {"electronic permittivity": 5.7}, "minus_measured": {"electronic permittivity": 0.0}, "vCPU_hours": 0.0067, "longest_run": "Our DFT code, r²SCAN single point with independent-particle optics (2 atoms, 11×11×11 k-mesh, 5 empty bands): 5 s on 4 vCPUs (Intel Xeon)", "time_is_shared_with": ["r²SCAN with independent particles and r²SCAN's gap, at 589 nm", "r²SCAN with independent particles and r²SCAN's gap, at long wavelengths"]}, {"method": "r²SCAN with independent particles and r²SCAN's gap, at 589 nm", "program": "our DFT code", "structure_from": "r²SCAN", "calculation": "an absorption spectrum", "values": {"refractive index": 2.43}, "minus_measured": {"refractive index": 0.01}, "vCPU_hours": 0.0067, "longest_run": "Our DFT code, r²SCAN single point with independent-particle optics (2 atoms, 11×11×11 k-mesh, 5 empty bands): 5 s on 4 vCPUs (Intel Xeon)", "time_is_shared_with": ["r²SCAN with independent particles and r²SCAN's gap", "r²SCAN with independent particles and r²SCAN's gap, at long wavelengths"]}, {"method": "r²SCAN with independent particles and r²SCAN's gap, at long wavelengths", "program": "our DFT code", "structure_from": "r²SCAN", "calculation": "an absorption spectrum", "qualified_as": {"refractive index": "not at the measured wavelength"}, "values": {"refractive index": 2.39}, "vCPU_hours": 0.0067, "longest_run": "Our DFT code, r²SCAN single point with independent-particle optics (2 atoms, 11×11×11 k-mesh, 5 empty bands): 5 s on 4 vCPUs (Intel Xeon)", "time_is_shared_with": ["r²SCAN with independent particles and r²SCAN's gap", "r²SCAN with independent particles and r²SCAN's gap, at 589 nm"]}, {"method": "r²SCAN+D3", "program": "our DFT code", "structure_from": "r²SCAN+D3", "calculation": "the dielectric response", "qualified_as": {"refractive index": "of the electrons alone, at long wavelengths; not at the measured wavelength"}, "caution": "Some of these results are doubtful; see the notes after them.", "values": {"static permittivity": 5.77, "electronic permittivity": 5.77, "refractive index": 2.4}, "minus_measured": {"static permittivity": 0.07, "electronic permittivity": 0.07}, "vCPU_hours": 0.014, "longest_run": "Our DFT code, r²SCAN+D3 DFPT Γ-point phonons, permittivity and Born charges with their ground state (2 atoms, 9×9×9 k-mesh, 10×10×10 k-mesh for the field's response in a reduced basis): 13 s on 4 vCPUs (Intel Xeon)", "notes_on_the_results": {"notes": ["The k-mesh may be coarse for the vibrations. It wasn't refined further, since a small error in their forces would change the static permittivity by under 4%."]}}, {"method": "r²SCAN+D4", "program": "our DFT code", "structure_from": "r²SCAN+D4", "calculation": "the dielectric response", "values": {"static permittivity": 5.77}, "minus_measured": {"static permittivity": 0.07}, "vCPU_hours": 0.0067, "longest_run": "Our DFT code, r²SCAN DFPT permittivity and Born charges with their ground state (2 atoms, 9×9×9 k-mesh, 10×10×10 k-mesh for the field's response in a reduced basis): 4 s on 4 vCPUs (Intel Xeon)", "time_is_shared_with": ["r²SCAN"]}, {"method": "r²SCAN+rVV10", "program": "our DFT code", "structure_from": "r²SCAN+rVV10", "calculation": "the dielectric response", "values": {"static permittivity": 5.78}, "minus_measured": {"static permittivity": 0.08}, "vCPU_hours": 0.0078, "longest_run": "Our DFT code, r²SCAN DFPT permittivity and Born charges with their ground state (2 atoms, 9×9×9 k-mesh, 10×10×10 k-mesh for the field's response in a reduced basis): 4 s on 4 vCPUs (Intel Xeon)", "time_is_shared_with": ["r²SCAN"]}], "hybrid functionals": [{"method": "B3LYP", "program": "our DFT code", "structure_from": "B3LYP", "calculation": "the dielectric response", "qualified_as": {"refractive index": "of the electrons alone, at long wavelengths; not at the measured wavelength"}, "values": {"static permittivity": 5.51, "electronic permittivity": 5.51, "refractive index": 2.35}, "minus_measured": {"static permittivity": -0.19, "electronic permittivity": -0.19}, "vCPU_hours": 0.13, "longest_run": "Our DFT code, B3LYP DFPT permittivity and Born charges with their ground state (2 atoms, 9×9×9 k-mesh): 16 s on 16 vCPUs (Intel Xeon)"}, {"method": "HSE06", "program": "our DFT code", "structure_from": "HSE06", "calculation": "the dielectric response", "qualified_as": {"refractive index": "of the electrons alone, at long wavelengths; not at the measured wavelength"}, "values": {"static permittivity": 5.58, "electronic permittivity": 5.58, "refractive index": 2.36}, "minus_measured": {"static permittivity": -0.12, "electronic permittivity": -0.12}, "vCPU_hours": 0.089, "longest_run": "Our DFT code, HSE06 DFPT Γ-point phonons with their ground state (2 atoms, 9×9×9 k-mesh): 12 s on 16 vCPUs (Intel Xeon)"}, {"method": "HSE06", "program": "our DFT code", "structure_from": "r²SCAN", "calculation": "the electrons' response", "qualified_as": {"electronic permittivity": "on the structure from r²SCAN", "refractive index": "on the structure from r²SCAN, of the electrons alone, at long wavelengths; not at the measured wavelength"}, "values": {"electronic permittivity": 5.59, "refractive index": 2.37}, "minus_measured": {"electronic permittivity": -0.11}, "vCPU_hours": 0.031, "longest_run": "Our DFT code, HSE06 DFPT permittivity and Born charges with their ground state (2 atoms, 6×6×6 k-mesh, 6×6×6 k-mesh for the field's response in a reduced basis, 5×5×5 k-mesh for the exact exchange in that response): 6 s on 16 vCPUs (Intel Xeon)"}, {"method": "HSE06+D3", "program": "our DFT code", "structure_from": "HSE06+D3", "calculation": "the dielectric response", "qualified_as": {"refractive index": "of the electrons alone, at long wavelengths; not at the measured wavelength"}, "values": {"static permittivity": 5.56, "electronic permittivity": 5.56, "refractive index": 2.36}, "minus_measured": {"static permittivity": -0.14, "electronic permittivity": -0.14}, "vCPU_hours": 0.2, "longest_run": "Our DFT code, HSE06 DFPT permittivity and Born charges with their ground state (2 atoms, 6×6×6 k-mesh, 6×6×6 k-mesh for the field's response in a reduced basis, 5×5×5 k-mesh for the exact exchange in that response): 26 s on 16 vCPUs (Intel Xeon)"}, {"method": "HSEsol", "program": "our DFT code", "structure_from": "HSEsol", "calculation": "the dielectric response", "qualified_as": {"refractive index": "of the electrons alone, at long wavelengths; not at the measured wavelength"}, "values": {"static permittivity": 5.57, "electronic permittivity": 5.57, "refractive index": 2.36}, "minus_measured": {"static permittivity": -0.13, "electronic permittivity": -0.13}, "vCPU_hours": 0.22, "longest_run": "Our DFT code, HSEsol DFPT Γ-point phonons with their ground state (2 atoms, 9×9×9 k-mesh): 39 s on 16 vCPUs (Intel Xeon)"}, {"method": "PBE0", "program": "our DFT code", "structure_from": "PBE0", "calculation": "the dielectric response", "qualified_as": {"refractive index": "of the electrons alone, at long wavelengths; not at the measured wavelength"}, "values": {"static permittivity": 5.54, "electronic permittivity": 5.54, "refractive index": 2.35}, "minus_measured": {"static permittivity": -0.16, "electronic permittivity": -0.16}, "vCPU_hours": 0.076, "longest_run": "Our DFT code, PBE0 DFPT Γ-point phonons with their ground state (2 atoms, 9×9×9 k-mesh): 6 s on 16 vCPUs (Intel Xeon)"}, {"method": "r²SCAN with independent particles and HSE06's gap", "program": "our DFT code", "structure_from": "r²SCAN", "calculation": "an absorption spectrum", "values": {"electronic permittivity": 5.3}, "minus_measured": {"electronic permittivity": -0.4}, "vCPU_hours": 0.042, "longest_run": "Our DFT code, HSE06 single point with band energies (2 atoms, 432 k-points, bands at 2 k-points): 8 s on 16 vCPUs (Intel Xeon)", "time_is_shared_with": ["r²SCAN with independent particles and HSE06's gap, at 589 nm", "r²SCAN with independent particles and HSE06's gap, at long wavelengths"]}, {"method": "r²SCAN with independent particles and HSE06's gap, at 589 nm", "program": "our DFT code", "structure_from": "r²SCAN", "calculation": "an absorption spectrum", "values": {"refractive index": 2.33}, "minus_measured": {"refractive index": -0.09}, "vCPU_hours": 0.042, "longest_run": "Our DFT code, HSE06 single point with band energies (2 atoms, 432 k-points, bands at 2 k-points): 8 s on 16 vCPUs (Intel Xeon)", "time_is_shared_with": ["r²SCAN with independent particles and HSE06's gap", "r²SCAN with independent particles and HSE06's gap, at long wavelengths"]}, {"method": "r²SCAN with independent particles and HSE06's gap, at long wavelengths", "program": "our DFT code", "structure_from": "r²SCAN", "calculation": "an absorption spectrum", "qualified_as": {"refractive index": "not at the measured wavelength"}, "values": {"refractive index": 2.3}, "vCPU_hours": 0.042, "longest_run": "Our DFT code, HSE06 single point with band energies (2 atoms, 432 k-points, bands at 2 k-points): 8 s on 16 vCPUs (Intel Xeon)", "time_is_shared_with": ["r²SCAN with independent particles and HSE06's gap", "r²SCAN with independent particles and HSE06's gap, at 589 nm"]}, {"method": "r²SCAN0", "program": "our DFT code", "structure_from": "r²SCAN0", "calculation": "the dielectric response", "qualified_as": {"refractive index": "of the electrons alone, at long wavelengths; not at the measured wavelength"}, "values": {"static permittivity": 5.53, "electronic permittivity": 5.53, "refractive index": 2.35}, "minus_measured": {"static permittivity": -0.17, "electronic permittivity": -0.17}, "vCPU_hours": 0.15, "longest_run": "Our DFT code, r²SCAN0 DFPT Γ-point phonons with their ground state (2 atoms, 9×9×9 k-mesh): 18 s on 16 vCPUs (Intel Xeon)"}, {"method": "r²SCANh", "program": "our DFT code", "structure_from": "r²SCANh", "calculation": "the dielectric response", "qualified_as": {"refractive index": "of the electrons alone, at long wavelengths; not at the measured wavelength"}, "values": {"static permittivity": 5.66, "electronic permittivity": 5.66, "refractive index": 2.38}, "minus_measured": {"static permittivity": -0.04, "electronic permittivity": -0.04}, "vCPU_hours": 0.071, "longest_run": "Our DFT code, r²SCANh DFPT permittivity and Born charges with their ground state (2 atoms, 6×6×6 k-mesh): 6 s on 16 vCPUs (Intel Xeon)"}], "GW and the Bethe–Salpeter equation": [{"method": "r²SCAN with independent particles and G₀W₀'s gap", "program": "our DFT code", "structure_from": "r²SCAN", "calculation": "an absorption spectrum", "values": {"electronic permittivity": 5.11}, "minus_measured": {"electronic permittivity": -0.59}, "vCPU_hours": 0.046, "longest_run": "Our DFT code, G₀W₀@r²SCAN quasiparticle energies with their ground state (2 atoms, 3×3×3 k-mesh, 381 bands, 600 eV screening cutoff): 11 s on 4 vCPUs (Intel Xeon)", "time_is_shared_with": ["r²SCAN with independent particles and G₀W₀'s gap, at 589 nm", "r²SCAN with independent particles and G₀W₀'s gap, at long wavelengths"]}, {"method": "r²SCAN with independent particles and G₀W₀'s gap, at 589 nm", "program": "our DFT code", "structure_from": "r²SCAN", "calculation": "an absorption spectrum", "notes": ["A shift to G₀W₀'s gap, with no excitons to draw the absorption back down, tends to make the index and its dispersion too low, most where the gap is wide."], "values": {"refractive index": 2.28}, "minus_measured": {"refractive index": -0.14}, "vCPU_hours": 0.046, "longest_run": "Our DFT code, G₀W₀@r²SCAN quasiparticle energies with their ground state (2 atoms, 3×3×3 k-mesh, 381 bands, 600 eV screening cutoff): 11 s on 4 vCPUs (Intel Xeon)", "time_is_shared_with": ["r²SCAN with independent particles and G₀W₀'s gap", "r²SCAN with independent particles and G₀W₀'s gap, at long wavelengths"]}, {"method": "r²SCAN with independent particles and G₀W₀'s gap, at long wavelengths", "program": "our DFT code", "structure_from": "r²SCAN", "calculation": "an absorption spectrum", "qualified_as": {"refractive index": "not at the measured wavelength"}, "notes": ["A shift to G₀W₀'s gap, with no excitons to draw the absorption back down, tends to make the index and its dispersion too low, most where the gap is wide."], "values": {"refractive index": 2.26}, "vCPU_hours": 0.046, "longest_run": "Our DFT code, G₀W₀@r²SCAN quasiparticle energies with their ground state (2 atoms, 3×3×3 k-mesh, 381 bands, 600 eV screening cutoff): 11 s on 4 vCPUs (Intel Xeon)", "time_is_shared_with": ["r²SCAN with independent particles and G₀W₀'s gap", "r²SCAN with independent particles and G₀W₀'s gap, at 589 nm"]}]}}